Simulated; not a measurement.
{"formula": "Cd3As2", "space_group": "I4_1/acd", "property": "formation and cohesive energy", "units": {"formation energy": "eV per atom", "cohesive energy": "eV per atom"}, "notes": ["A measured enthalpy of formation is usually for about 298 K, and from the elements in their standard states. It includes zero-point motion and the heat that the compound and its elements take up from 0 K, which a calculated formation energy leaves out.", "The measured volume is a single paper's, mostly at room temperature, and other papers' can differ from it by 1 or 2%.", "The starting structure is a measured one from the Crystallography Open Database, with 80 atoms in the primitive cell.", "A method without structure_from relaxed the crystal itself. Its time sums all of its runs on this crystal, with any search of magnetic orders. A method with structure_from starts from that ground state, whose runs its time leaves out, and so does one with relaxed_again_from, which then relaxes the crystal by its own method. Runs on elements and free atoms, which many crystals share, are mostly left out too. Machines differ, so like runs' times can differ severalfold. K-points are counted before symmetry."], "measured": [{"quantity": "enthalpy of formation", "value": -0.087, "conditions": "give or take 0.017, by solution calorimetry, taken here to be of the form with space group I4_1/acd", "source": "quoted by Kidari and Chartrand, Metallurgical and Materials Transactions B, 2023"}, {"quantity": "cohesive energy", "value": 1.97, "conditions": "as an enthalpy, which we made from the first enthalpy of formation above and the elements' measured enthalpies of atomisation at 298 K", "source": "for the elements, Cox et al., CODATA Key Values for Thermodynamics, 1989; O'Hare et al., Argonne National Laboratory report CONF-880810-2, quoting Berkowitz", "remark": "Vibrations, and the free atoms' spin–orbit coupling, usually put such a value below the cohesive energy that is calculated without them, most of all with light or with heavy elements."}], "calculated": {"learned potentials": [{"method": "MACE-MPA-0 (a learned potential that was trained on PBE), at its own relaxed structure and not DFT's", "program": "UPET 0.3.1; MACE 0.3.16; ASE 3.30", "values": {"formation energy": -0.096}, "minus_measured": {"formation energy": -0.009}, "vCPU_hours": 0.35, "longest_run": "The learned potentials MACE-MPA-0, PET-MAD, PET-OMat and PET-OMATPES, relaxation in each (80 atoms): 66 s on 4 vCPUs (Intel Xeon)", "time_is_shared_with": ["PET-MAD", "PET-OMATPES", "PET-OMat"]}, {"method": "PET-MAD (a learned potential that was trained on r²SCAN), at its own relaxed structure and not DFT's", "program": "UPET 0.3.1; MACE 0.3.16; ASE 3.30", "values": {"formation energy": -0.18}, "minus_measured": {"formation energy": -0.093}, "vCPU_hours": 0.35, "longest_run": "The learned potentials MACE-MPA-0, PET-MAD, PET-OMat and PET-OMATPES, relaxation in each (80 atoms): 66 s on 4 vCPUs (Intel Xeon)", "time_is_shared_with": ["PET-OMATPES", "PET-OMat", "MACE-MPA-0"]}, {"method": "PET-OMat (a learned potential that was trained on PBE), at its own relaxed structure and not DFT's", "program": "UPET 0.3.1; MACE 0.3.16; ASE 3.30", "values": {"formation energy": -0.078}, "minus_measured": {"formation energy": 0.009}, "vCPU_hours": 0.35, "longest_run": "The learned potentials MACE-MPA-0, PET-MAD, PET-OMat and PET-OMATPES, relaxation in each (80 atoms): 66 s on 4 vCPUs (Intel Xeon)", "time_is_shared_with": ["PET-MAD", "PET-OMATPES", "MACE-MPA-0"]}, {"method": "PET-OMATPES (a learned potential that was trained on r²SCAN), at its own relaxed structure and not DFT's", "program": "UPET 0.3.1; MACE 0.3.16; ASE 3.30", "values": {"formation energy": -0.18}, "minus_measured": {"formation energy": -0.093}, "vCPU_hours": 0.35, "longest_run": "The learned potentials MACE-MPA-0, PET-MAD, PET-OMat and PET-OMATPES, relaxation in each (80 atoms): 66 s on 4 vCPUs (Intel Xeon)", "time_is_shared_with": ["PET-MAD", "PET-OMat", "MACE-MPA-0"]}], "the local density approximation": [{"method": "LDA", "program": "our DFT code", "notes": ["Its PAW files were made for PBE, and in tests two programs' LDA formation energies typically differed by 0.01 eV per atom, and by 0.02 in oxides."], "values": {"formation energy": -0.031}, "minus_measured": {"formation energy": 0.056}, "volume_above_measured_percent": -4.2, "vCPU_hours": 3.7, "longest_run": "Our DFT code, LDA single point with band energies (80 atoms, 32 k-points, bands at 40 k-points): 3.4 min on 16 vCPUs (AMD EPYC)"}], "GGAs": [{"method": "AM05", "program": "VASP 6.6.1", "values": {"formation energy": -0.063}, "minus_measured": {"formation energy": 0.024}, "volume_above_measured_percent": 0.2}, {"method": "BLYP", "program": "our DFT code", "values": {"formation energy": -0.137}, "minus_measured": {"formation energy": -0.05}, "volume_above_measured_percent": 15.1, "vCPU_hours": 3.8, "longest_run": "Our DFT code, BLYP single point with band energies (80 atoms, 3×3×3 k-mesh, bands at 37 k-points): 3.7 min on 16 vCPUs (Intel Xeon)"}, {"method": "PBE", "program": "VASP 6.6.1", "values": {"formation energy": -0.106}, "minus_measured": {"formation energy": -0.019}, "volume_above_measured_percent": 6.0}, {"method": "PBE", "program": "our DFT code", "values": {"formation energy": -0.104}, "minus_measured": {"formation energy": -0.017}, "volume_above_measured_percent": 5.9, "vCPU_hours": 3.4, "longest_run": "Our DFT code, PBE single point with band energies (80 atoms, 3×3×3 k-mesh, bands at 37 k-points): 2.3 min on 16 vCPUs (AMD EPYC)"}, {"method": "PBEsol", "program": "our DFT code", "values": {"formation energy": -0.05}, "minus_measured": {"formation energy": 0.037}, "volume_above_measured_percent": -0.5, "vCPU_hours": 3.5, "longest_run": "Our DFT code, PBEsol single point with band energies (80 atoms, 32 k-points, bands at 40 k-points): 4.3 min on 16 vCPUs (Intel Xeon)"}, {"method": "PBEsol", "program": "VASP 6.6.1", "values": {"formation energy": -0.049}, "minus_measured": {"formation energy": 0.038}, "volume_above_measured_percent": -0.5}, {"method": "revPBE", "program": "our DFT code", "values": {"formation energy": -0.105}, "minus_measured": {"formation energy": -0.018}, "volume_above_measured_percent": 9.3, "vCPU_hours": 3.0, "longest_run": "Our DFT code, revPBE single point with band energies (80 atoms, 3×3×3 k-mesh, bands at 37 k-points): 2.4 min on 16 vCPUs (AMD EPYC)"}, {"method": "RPBE", "program": "our DFT code", "values": {"formation energy": -0.108}, "minus_measured": {"formation energy": -0.021}, "volume_above_measured_percent": 10.7, "vCPU_hours": 3.1, "longest_run": "Our DFT code, RPBE single point with band energies (80 atoms, 3×3×3 k-mesh, bands at 37 k-points): 3.0 min on 16 vCPUs (AMD EPYC)"}], "GGAs with dispersion forces": [{"method": "BEEF-vdW", "program": "VASP 6.6.1", "values": {"formation energy": -0.091}, "minus_measured": {"formation energy": -0.004}, "volume_above_measured_percent": 9.0}, {"method": "optB86b-vdW", "program": "VASP 6.6.1", "values": {"formation energy": -0.053}, "minus_measured": {"formation energy": 0.034}, "volume_above_measured_percent": 2.2}, {"method": "optB88-vdW", "program": "VASP 6.6.1", "values": {"formation energy": -0.081}, "minus_measured": {"formation energy": 0.006}, "volume_above_measured_percent": 4.7}, {"method": "PBE+D3", "program": "our DFT code", "values": {"formation energy": -0.027}, "minus_measured": {"formation energy": 0.06}, "volume_above_measured_percent": 0.8, "vCPU_hours": 3.5, "longest_run": "Our DFT code, PBE+D3 single point with band energies (80 atoms, 32 k-points, bands at 40 k-points): 5.0 min on 16 vCPUs (Intel Xeon)"}, {"method": "rev-vdW-DF2", "program": "VASP 6.6.1", "values": {"formation energy": -0.062}, "minus_measured": {"formation energy": 0.025}, "volume_above_measured_percent": 3.0}, {"method": "revPBE+D3", "program": "our DFT code", "values": {"formation energy": 0.024}, "minus_measured": {"formation energy": 0.111}, "volume_above_measured_percent": -1.6, "vCPU_hours": 3.3, "longest_run": "Our DFT code, revPBE+D3 single point with band energies (80 atoms, 32 k-points, bands at 40 k-points): 3.7 min on 16 vCPUs (Intel Xeon)"}, {"method": "rVV10", "program": "VASP 6.6.1", "values": {"formation energy": -0.064}, "minus_measured": {"formation energy": 0.023}, "volume_above_measured_percent": 7.6}, {"method": "vdW-DF-cx", "program": "VASP 6.6.1", "values": {"formation energy": -0.031}, "minus_measured": {"formation energy": 0.056}, "volume_above_measured_percent": 0.2}, {"method": "vdW-DF2", "program": "VASP 6.6.1", "values": {"formation energy": -0.089}, "minus_measured": {"formation energy": -0.002}, "volume_above_measured_percent": 19.3}, {"method": "vdW-DF3-opt2", "program": "VASP 6.6.1", "values": {"formation energy": -0.055}, "minus_measured": {"formation energy": 0.032}, "volume_above_measured_percent": 2.4}, {"method": "BEEF-vdW, with its ensemble's spread", "program": "VASP 6.6.1", "relaxed_again_from": "r²SCAN+rVV10", "uncertainty_of_the_calculation": {"formation energy": 0.07}, "values": {"formation energy": -0.091}, "minus_measured": {"formation energy": -0.004}}], "meta-GGAs": [{"method": "LAK", "program": "VASP 6.6.1", "values": {"formation energy": -0.23}, "minus_measured": {"formation energy": -0.143}, "volume_above_measured_percent": 9.2}, {"method": "MS2", "program": "VASP 6.6.1", "values": {"formation energy": -0.049}, "minus_measured": {"formation energy": 0.038}, "volume_above_measured_percent": -0.6}, {"method": "OFR2", "program": "VASP 6.6.1", "notes": ["In our tests this functional took one or more elements, which it isn't run on, to energies that seem too low by over 0.1 eV per atom. A compound could do the same."], "values": {"formation energy": -0.13}, "minus_measured": {"formation energy": -0.043}, "volume_above_measured_percent": -0.4}, {"method": "revTPSS", "program": "VASP 6.6.1", "notes": ["In our tests this functional took one or more elements, which it isn't run on, to energies that seem too low by over 0.1 eV per atom. A compound could do the same."], "values": {"formation energy": -0.025}, "minus_measured": {"formation energy": 0.062}, "volume_above_measured_percent": 0.6}, {"method": "r²SCAN", "program": "our DFT code", "values": {"formation energy": -0.182, "cohesive energy": 1.97}, "minus_measured": {"formation energy": -0.095, "cohesive energy": 0.0}, "volume_above_measured_percent": 2.3, "vCPU_hours": 4.1, "longest_run": "Our DFT code, r²SCAN relaxation (80 atoms, 3×3×3 k-mesh, 5 steps): 4.0 min on 16 vCPUs (Intel Xeon)", "notes_on_the_results": {"notes": ["Its formation energy is from hcp Cd (space group P6_3/mmc) and black As (space group Cmce, not its usual form)."]}}, {"method": "r²SCAN", "program": "VASP 6.6.1", "values": {"formation energy": -0.186, "cohesive energy": 1.97}, "minus_measured": {"formation energy": -0.099, "cohesive energy": 0.0}, "volume_above_measured_percent": 2.2, "notes_on_the_results": {"notes": ["Its formation energy is from hcp Cd (space group P6_3/mmc) and black As (space group Cmce, not its usual form)."]}}, {"method": "r²SCAN+D3", "program": "our DFT code", "values": {"formation energy": -0.159}, "minus_measured": {"formation energy": -0.072}, "volume_above_measured_percent": 0.3, "vCPU_hours": 3.4, "longest_run": "Our DFT code, r²SCAN+D3 single point with band energies (80 atoms, 32 k-points, bands at 40 k-points): 3.3 min on 16 vCPUs (AMD EPYC)"}, {"method": "r²SCAN+D4", "program": "our DFT code", "values": {"formation energy": -0.169}, "minus_measured": {"formation energy": -0.082}, "volume_above_measured_percent": 0.9, "vCPU_hours": 3.9, "longest_run": "Our DFT code, r²SCAN+D4 relaxation (80 atoms, 3×3×3 k-mesh, 5 steps): 5.4 min on 16 vCPUs (Intel Xeon)"}, {"method": "r²SCAN+rVV10", "program": "our DFT code", "values": {"formation energy": -0.152, "cohesive energy": 2.17}, "minus_measured": {"formation energy": -0.065, "cohesive energy": 0.2}, "volume_above_measured_percent": 0.5, "vCPU_hours": 4.1, "longest_run": "Our DFT code, r²SCAN+rVV10 relaxation (80 atoms, 3×3×3 k-mesh, 4 steps): 4.6 min on 16 vCPUs (Intel Xeon)"}, {"method": "SCAN", "program": "VASP 6.6.1", "values": {"formation energy": -0.132}, "minus_measured": {"formation energy": -0.045}, "volume_above_measured_percent": 1.2}], "hybrid functionals": [{"method": "B3LYP", "program": "our DFT code", "values": {"formation energy": -0.197}, "minus_measured": {"formation energy": -0.11}, "volume_above_measured_percent": 10.4, "vCPU_hours": 26, "longest_run": "Our DFT code, B3LYP relaxation (80 atoms, 4 k-points, 7 steps): 27 min on 32 vCPUs (Intel Xeon)"}, {"method": "HSE06+D3", "program": "our DFT code", "values": {"formation energy": -0.084}, "minus_measured": {"formation energy": 0.003}, "volume_above_measured_percent": -2.6, "vCPU_hours": 9.9, "longest_run": "Our DFT code, HSE06+D3 relaxation (80 atoms, 4 k-points, 5 steps): 6.3 min on 32 vCPUs (Intel Xeon)"}, {"method": "PBE0", "program": "our DFT code", "values": {"formation energy": -0.17}, "minus_measured": {"formation energy": -0.083}, "volume_above_measured_percent": 2.8, "vCPU_hours": 11, "longest_run": "Our DFT code, PBE0 relaxation (80 atoms, 4 k-points, 4 steps): 7.2 min on 32 vCPUs (Intel Xeon)"}, {"method": "r²SCAN0", "program": "our DFT code", "values": {"formation energy": -0.237}, "minus_measured": {"formation energy": -0.15}, "volume_above_measured_percent": 1.2, "vCPU_hours": 10, "longest_run": "Our DFT code, r²SCAN single point with band energies (80 atoms, 3×3×3 k-mesh, bands at 40 k-points): 5.7 min on 16 vCPUs (Intel Xeon)"}, {"method": "r²SCANh", "program": "our DFT code", "values": {"formation energy": -0.203}, "minus_measured": {"formation energy": -0.116}, "volume_above_measured_percent": 1.9, "vCPU_hours": 9.1, "longest_run": "Our DFT code, r²SCANh relaxation (80 atoms, 4 k-points, 5 steps): 4.3 min on 32 vCPUs (AMD EPYC)"}]}, "without_a_value": [{"methods": ["HSE06 in our DFT code", "HSEsol in our DFT code", "r²SCAN in ABINIT", "r²SCAN-L in VASP"], "why": "It gave no result. It was stopped before it finished."}, {"methods": ["HSE06 in VASP"], "why": "It gave no result. The cell is over our size limit for HSE06 in VASP, which counts its volume, electrons and k-points."}, {"methods": ["AFQMC on cohesion"], "why": "Our set-up doesn't run it: As it's set up here, AFQMC walks closed shells at one k-point, so it takes only an insulator without moments, and this crystal isn't one."}, {"methods": ["diffusion Monte Carlo on cohesion"], "why": "Our set-up doesn't run it: As it's set up here, diffusion Monte Carlo takes only an insulator without moments, and this crystal isn't one."}, {"methods": ["the RPA on formation and cohesion"], "why": "Our set-up doesn't run it: For the cell of this crystal, with 80 atoms in 2076 Å³, one of the RPA's runs could outlast the 20 hours on 32 vCPUs that a run is given here. The time also goes by a cell's electrons and its symmetry, and is longer for a metal, a magnet or a narrow gap, which take a finer k-mesh here. That goes by its ground state in r²SCAN, and not by the real crystal."}]}